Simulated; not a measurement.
{"formula": "Mn3Sn", "space_group": "P6_3/mmc", "property": "cell", "units": {"volume": "Å³ per atom", "a": "Å", "c": "Å"}, "notes": ["The measured volume is a single paper's, mostly at room temperature, and other papers' can differ from it by 1 or 2%.", "A calculated cell leaves out zero-point and thermal expansion, unless its method names them.", "The starting structure is a measured one from the Crystallography Open Database, with 8 atoms in the primitive cell.", "Real crystals have a little extra Mn on the Sn sites. This is the ideal Mn₃Sn.", "Each ground state has the lowest of a few collinear magnetic orders, which needn't be the real crystal's.", "A method without structure_from relaxed the crystal itself. Its time sums all of its runs on this crystal, with any search of magnetic orders. A method with structure_from starts from that ground state, whose runs its time leaves out, and so does one with relaxed_again_from, which then relaxes the crystal by its own method. Runs on elements and free atoms, which many crystals share, are mostly left out too. Machines differ, so like runs' times can differ severalfold. K-points are counted before symmetry."], "measured": [{"quantity": "volume", "value": 15.77, "conditions": "at an unlisted temperature", "source": "Transactions of the Metallurgical Society of AIME 242, 1661, 1968; COD 1522909"}, {"quantity": "a", "value": 5.67, "conditions": "at an unlisted temperature", "source": "Transactions of the Metallurgical Society of AIME 242, 1661, 1968; COD 1522909"}, {"quantity": "c", "value": 4.53, "conditions": "at an unlisted temperature", "source": "Transactions of the Metallurgical Society of AIME 242, 1661, 1968; COD 1522909"}], "calculated": {"the local density approximation": [{"method": "LDA", "program": "our DFT code", "values": {"volume": 12.78, "a": 5.311, "c": 4.184}, "minus_measured": {"volume": -2.99, "a": -0.359, "c": -0.346}, "volume_above_measured_percent": -19.0, "magnetic_order": "antiferromagnetic", "vCPU_hours": 5.4, "longest_run": "Our DFT code, LDA relaxation (8 atoms, 441 k-points, spin-polarised, 6 steps): 3.7 min on 4 vCPUs (Intel Xeon)"}], "GGAs": [{"method": "AM05", "program": "VASP 6.6.1", "values": {"volume": 13.21, "a": 5.35, "c": 4.265}, "minus_measured": {"volume": -2.56, "a": -0.32, "c": -0.265}, "volume_above_measured_percent": -16.2, "magnetic_order": "antiferromagnetic"}, {"method": "BLYP", "program": "our DFT code", "values": {"volume": 15.45, "a": 5.684, "c": 4.418}, "minus_measured": {"volume": -0.32, "a": 0.014, "c": -0.112}, "volume_above_measured_percent": -2.0, "magnetic_order": "ferrimagnetic, undecided", "vCPU_hours": 14, "longest_run": "Our DFT code, BLYP relaxation (16 atoms, 150 k-points, spin-polarised, 7 steps): 5.8 min on 16 vCPUs (Intel Xeon)"}, {"method": "PBE", "program": "our DFT code", "values": {"volume": 14.35, "a": 5.494, "c": 4.391}, "minus_measured": {"volume": -1.42, "a": -0.176, "c": -0.139}, "volume_above_measured_percent": -9.0, "magnetic_order": "antiferromagnetic", "vCPU_hours": 12, "longest_run": "Our DFT code, PBE single point (16 atoms, 192 k-points, spin-polarised, light settings): 5.4 min on 4 vCPUs (Intel Xeon)"}, {"method": "PBEsol", "program": "our DFT code", "values": {"volume": 13.28, "a": 5.362, "c": 4.267}, "minus_measured": {"volume": -2.49, "a": -0.308, "c": -0.263}, "volume_above_measured_percent": -15.8, "magnetic_order": "antiferromagnetic", "vCPU_hours": 3.7, "longest_run": "Our DFT code, PBEsol single point (16 atoms, 216 k-points, spin-polarised, light settings): 2.2 min on 4 vCPUs (Intel Xeon)"}, {"method": "revPBE", "program": "our DFT code", "values": {"volume": 15.21, "a": 5.598, "c": 4.484}, "minus_measured": {"volume": -0.56, "a": -0.072, "c": -0.046}, "volume_above_measured_percent": -3.5, "magnetic_order": "ferrimagnetic", "vCPU_hours": 10.0, "longest_run": "Our DFT code, revPBE relaxation (8 atoms, 392 k-points, spin-polarised, 9 steps): 4.5 min on 4 vCPUs (Intel Xeon)"}, {"method": "RPBE", "program": "our DFT code", "values": {"volume": 15.49, "a": 5.621, "c": 4.53}, "minus_measured": {"volume": -0.28, "a": -0.049, "c": 0.0}, "volume_above_measured_percent": -1.7, "magnetic_order": "ferrimagnetic", "vCPU_hours": 10, "longest_run": "Our DFT code, RPBE relaxation (16 atoms, 168 k-points, spin-polarised, 10 steps): 6.6 min on 16 vCPUs (Intel Xeon)"}, {"method": "PBEsol, at 300 K with vibrations, on the crystal relaxed again in that", "program": "Our DFT code; the learned potential PET-OMat", "relaxed_again_from": "r²SCAN", "calculation": "quasi-harmonic phonons", "magnetic_order_of_its_ground_state": "antiferromagnetic, undecided", "notes": ["Learned potentials only chose its wavevectors and screened its stability."], "values": {"volume": 13.73}, "details": {"volume": "and 13.55 without them"}, "minus_measured": {"volume": -2.04}, "vCPU_hours": 20, "longest_run": "Our DFT code, PBEsol single point (32 atoms, 72 k-points, spin-polarised): 5.8 min on 16 vCPUs (Intel Xeon)"}], "GGAs with dispersion forces": [{"method": "BEEF-vdW", "program": "VASP 6.6.1", "values": {"volume": 15.31, "a": 5.598, "c": 4.512}, "minus_measured": {"volume": -0.46, "a": -0.072, "c": -0.018}, "volume_above_measured_percent": -2.9, "magnetic_order": "ferrimagnetic"}, {"method": "optB86b-vdW", "program": "VASP 6.6.1", "values": {"volume": 13.91, "a": 5.444, "c": 4.337}, "minus_measured": {"volume": -1.86, "a": -0.226, "c": -0.193}, "volume_above_measured_percent": -11.7, "magnetic_order": "antiferromagnetic"}, {"method": "optB88-vdW", "program": "VASP 6.6.1", "values": {"volume": 14.21, "a": 5.483, "c": 4.367}, "minus_measured": {"volume": -1.56, "a": -0.187, "c": -0.163}, "volume_above_measured_percent": -9.8, "magnetic_order": "antiferromagnetic"}, {"method": "PBE+D3", "program": "our DFT code", "values": {"volume": 13.81, "a": 5.427, "c": 4.332}, "minus_measured": {"volume": -1.96, "a": -0.243, "c": -0.198}, "volume_above_measured_percent": -12.4, "magnetic_order": "antiferromagnetic", "vCPU_hours": 4.6, "longest_run": "Our DFT code, PBE+D3 relaxation (8 atoms, 441 k-points, spin-polarised, 5 steps): 3.3 min on 4 vCPUs (Intel Xeon)"}, {"method": "rev-vdW-DF2", "program": "VASP 6.6.1", "values": {"volume": 13.93, "a": 5.449, "c": 4.335}, "minus_measured": {"volume": -1.84, "a": -0.221, "c": -0.195}, "volume_above_measured_percent": -11.6, "magnetic_order": "antiferromagnetic"}, {"method": "revPBE+D3", "program": "our DFT code", "values": {"volume": 13.76, "a": 5.414, "c": 4.338}, "minus_measured": {"volume": -2.01, "a": -0.256, "c": -0.192}, "volume_above_measured_percent": -12.7, "magnetic_order": "antiferromagnetic", "vCPU_hours": 7.9, "longest_run": "Our DFT code, revPBE+D3 relaxation (16 atoms, 180 k-points, spin-polarised, 8 steps): 5.2 min on 16 vCPUs (Intel Xeon)"}, {"method": "rVV10", "program": "VASP 6.6.1", "values": {"volume": 14.06, "a": 5.462, "c": 4.354}, "minus_measured": {"volume": -1.71, "a": -0.208, "c": -0.176}, "volume_above_measured_percent": -10.8, "magnetic_order": "antiferromagnetic"}, {"method": "vdW-DF-cx", "program": "VASP 6.6.1", "values": {"volume": 13.69, "a": 5.415, "c": 4.312}, "minus_measured": {"volume": -2.08, "a": -0.255, "c": -0.218}, "volume_above_measured_percent": -13.2, "magnetic_order": "antiferromagnetic"}, {"method": "vdW-DF2", "program": "VASP 6.6.1", "values": {"volume": 15.5, "a": 5.646, "c": 4.493}, "minus_measured": {"volume": -0.27, "a": -0.024, "c": -0.037}, "volume_above_measured_percent": -1.7, "magnetic_order": "antiferromagnetic, undecided"}, {"method": "vdW-DF3-opt2", "program": "VASP 6.6.1", "values": {"volume": 13.85, "a": 5.439, "c": 4.323}, "minus_measured": {"volume": -1.92, "a": -0.231, "c": -0.207}, "volume_above_measured_percent": -12.2, "magnetic_order": "antiferromagnetic"}], "meta-GGAs": [{"method": "LAK", "program": "VASP 6.6.1", "values": {"volume": 17.97, "a": 5.944, "c": 4.699}, "minus_measured": {"volume": 2.2, "a": 0.274, "c": 0.169}, "volume_above_measured_percent": 14.0, "magnetic_order": "antiferromagnetic"}, {"method": "OFR2", "program": "VASP 6.6.1", "values": {"volume": 13.47, "a": 5.392, "c": 4.279}, "minus_measured": {"volume": -2.3, "a": -0.278, "c": -0.251}, "volume_above_measured_percent": -14.6, "magnetic_order": "antiferromagnetic"}, {"method": "r²SCAN", "program": "our DFT code", "values": {"volume": 16.61}, "minus_measured": {"volume": 0.84}, "volume_above_measured_percent": 5.4, "magnetic_order": "antiferromagnetic, undecided", "vCPU_hours": 6.4, "longest_run": "Our DFT code, r²SCAN relaxation (16 atoms, 150 k-points, spin-polarised, 6 steps): 4.1 min on 16 vCPUs (Intel Xeon)"}, {"method": "r²SCAN", "program": "VASP 6.6.1", "values": {"volume": 16.81, "a": 5.801, "c": 4.613}, "minus_measured": {"volume": 1.04, "a": 0.131, "c": 0.083}, "volume_above_measured_percent": 6.6, "magnetic_order": "ferrimagnetic, undecided"}, {"method": "r²SCAN+D3", "program": "our DFT code", "values": {"volume": 16.26}, "minus_measured": {"volume": 0.49}, "volume_above_measured_percent": 3.2, "magnetic_order": "antiferromagnetic, undecided", "vCPU_hours": 7.4, "longest_run": "Our DFT code, r²SCAN+D3 relaxation (16 atoms, 150 k-points, spin-polarised, 7 steps): 6.7 min on 16 vCPUs (Intel Xeon)"}, {"method": "r²SCAN+D4", "program": "our DFT code", "values": {"volume": 16.37}, "minus_measured": {"volume": 0.6}, "volume_above_measured_percent": 3.9, "magnetic_order": "antiferromagnetic, undecided", "vCPU_hours": 6.1, "longest_run": "Our DFT code, r²SCAN+D4 single point (8 atoms, 150 k-points, spin-polarised): 2.9 min on 4 vCPUs (Intel Xeon)"}, {"method": "r²SCAN+rVV10", "program": "our DFT code", "values": {"volume": 16.3}, "minus_measured": {"volume": 0.53}, "volume_above_measured_percent": 3.4, "magnetic_order": "antiferromagnetic, undecided", "vCPU_hours": 9.7, "longest_run": "Our DFT code, r²SCAN+rVV10 single point (16 atoms, 550 k-points, spin-polarised): 5.9 min on 16 vCPUs (Intel Xeon)"}, {"method": "SCAN", "program": "VASP 6.6.1", "values": {"volume": 15.92}, "minus_measured": {"volume": 0.15}, "volume_above_measured_percent": 1.0, "magnetic_order": "ferrimagnetic"}, {"method": "r²SCAN, at 300 K with vibrations", "program": "Our DFT code; the learned potential PET-OMat; the learned potential PET-MAD", "structure_from": "r²SCAN", "calculation": "quasi-harmonic phonons", "magnetic_order_of_its_ground_state": "antiferromagnetic, undecided", "values": {"volume": 16.89}, "details": {"volume": "and 16.61 without them"}, "minus_measured": {"volume": 1.12}, "vCPU_hours": 313, "longest_run": "Our DFT code, r²SCAN single point (48 atoms, 45 k-points, spin-polarised, 525 eV cutoff): 30 min on 16 vCPUs (Intel Xeon)"}], "hybrid functionals": [{"method": "B3LYP", "program": "our DFT code", "values": {"volume": 18.71, "a": 6.009, "c": 4.788}, "minus_measured": {"volume": 2.94, "a": 0.339, "c": 0.258}, "volume_above_measured_percent": 18.7, "magnetic_order": "antiferromagnetic, undecided", "vCPU_hours": 61, "longest_run": "Our DFT code, B3LYP relaxation (16 atoms, 108 k-points, spin-polarised, 6 steps): 42 min on 32 vCPUs (AMD EPYC)"}, {"method": "HSE06", "program": "our DFT code", "values": {"volume": 18.47, "a": 5.976, "c": 4.778}, "minus_measured": {"volume": 2.7, "a": 0.306, "c": 0.248}, "volume_above_measured_percent": 17.2, "magnetic_order": "antiferromagnetic, undecided", "vCPU_hours": 33, "longest_run": "Our DFT code, HSE06 relaxation (16 atoms, 108 k-points, spin-polarised, 7 steps): 26 min on 32 vCPUs (AMD EPYC)"}, {"method": "HSE06+D3", "program": "our DFT code", "caution": "Some of these results are doubtful; see the notes after them.", "values": {"volume": 17.45, "a": 5.854, "c": 4.704}, "minus_measured": {"volume": 1.68, "a": 0.184, "c": 0.174}, "volume_above_measured_percent": 10.7, "magnetic_order": "antiferromagnetic, undecided", "vCPU_hours": 45, "longest_run": "Our DFT code, HSE06+D3 relaxation (16 atoms, 108 k-points, spin-polarised, 5 steps): 33 min on 32 vCPUs (AMD EPYC)", "notes_on_the_results": {"notes": ["D3's coefficients change steeply with this crystal's size, which may have given it a false cell, energy, modulus or magnetic order."]}}, {"method": "HSEsol", "program": "our DFT code", "values": {"volume": 17.61, "a": 5.876, "c": 4.712}, "minus_measured": {"volume": 1.84, "a": 0.206, "c": 0.182}, "volume_above_measured_percent": 11.7, "magnetic_order": "antiferromagnetic, undecided", "vCPU_hours": 32, "longest_run": "Our DFT code, HSEsol relaxation (16 atoms, 108 k-points, spin-polarised, 5 steps): 21 min on 32 vCPUs (AMD EPYC)"}, {"method": "PBE0", "program": "our DFT code", "values": {"volume": 18.42, "a": 5.971, "c": 4.773}, "minus_measured": {"volume": 2.65, "a": 0.301, "c": 0.243}, "volume_above_measured_percent": 16.8, "magnetic_order": "antiferromagnetic, undecided", "vCPU_hours": 49, "longest_run": "Our DFT code, PBE0 relaxation (16 atoms, 108 k-points, spin-polarised, 6 steps): 36 min on 32 vCPUs (AMD EPYC)"}, {"method": "r²SCAN0", "program": "our DFT code", "values": {"volume": 18.89, "a": 6.033, "c": 4.794}, "minus_measured": {"volume": 3.12, "a": 0.363, "c": 0.264}, "volume_above_measured_percent": 19.8, "magnetic_order": "antiferromagnetic, undecided", "vCPU_hours": 52, "longest_run": "Our DFT code, r²SCAN0 relaxation (16 atoms, 108 k-points, spin-polarised, 6 steps): 34 min on 32 vCPUs (AMD EPYC)"}, {"method": "r²SCANh", "program": "our DFT code", "values": {"volume": 17.75, "a": 5.88, "c": 4.743}, "minus_measured": {"volume": 1.98, "a": 0.21, "c": 0.213}, "volume_above_measured_percent": 12.6, "magnetic_order": "antiferromagnetic, undecided", "vCPU_hours": 44, "longest_run": "Our DFT code, r²SCANh relaxation (16 atoms, 108 k-points, spin-polarised, 7 steps): 41 min on 32 vCPUs (AMD EPYC)"}]}, "without_a_value": [{"methods": ["PBE+U in our DFT code"], "why": "Our set-up doesn't run it: PBE+U's Hubbard U and elements' energies were fitted to oxides, and don't hold in an alloy."}, {"methods": ["revTPSS in VASP"], "why": "Our set-up doesn't run it."}, {"methods": ["AFQMC on the volume, on r²SCAN in our DFT code"], "why": "Our set-up doesn't run it: As it's set up here, AFQMC walks closed shells at one k-point, so it takes only an insulator without moments, and this crystal isn't one."}], "notes_on_the_results": {"notes_on_several_methods": [{"methods": ["BLYP", "revPBE", "RPBE", "BEEF-vdW", "r²SCAN in VASP 6.6.1", "SCAN"], "note": "Its ground state is ferrimagnetic by opposed spins, unequal in size or number, on sites that are all alike in the starting structure."}, {"methods": ["PBEsol, at 300 K with vibrations, on the crystal relaxed again in that", "r²SCAN in our DFT code", "r²SCAN+D3", "r²SCAN+D4", "r²SCAN+rVV10", "SCAN", "r²SCAN, at 300 K with vibrations"], "note": "Its relaxed structure has space group Cmcm."}]}}